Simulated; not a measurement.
{"formula": "CaCl2", "space_group": "Pnnm", "property": "formation and cohesive energy", "units": {"formation energy": "eV per atom", "cohesive energy": "eV per atom"}, "notes": ["A measured enthalpy of formation is usually for about 298 K, and from the elements in their standard states. It includes zero-point motion and the heat that the compound and its elements take up from 0 K, which a calculated formation energy leaves out.", "The measured volume is a single paper's, mostly at room temperature, and other papers' can differ from it by 1 or 2%.", "The starting structure is a measured one from the Crystallography Open Database, with 6 atoms in the primitive cell.", "A method without structure_from relaxed the crystal itself. Its time sums all of its runs on this crystal, with any search of magnetic orders. A method with structure_from starts from that ground state, whose runs its time leaves out, and so does one with relaxed_again_from, which then relaxes the crystal by its own method. Runs on elements and free atoms, which many crystals share, are mostly left out too. Machines differ, so like runs' times can differ severalfold. K-points are counted before symmetry."], "measured": [{"quantity": "enthalpy of formation", "value": -2.749, "conditions": "at 298 K, taken here to be of the form with space group Pnnm", "source": "quoted by Vasiliu et al., The Journal of Physical Chemistry A, 2018"}, {"quantity": "cohesive energy", "value": 4.2, "conditions": "as an enthalpy, which we made from the first enthalpy of formation above and the elements' measured enthalpies of atomisation at 298 K", "source": "for the elements, Cox et al., CODATA Key Values for Thermodynamics, 1989", "remark": "Vibrations, and the free atoms' spin–orbit coupling, usually put such a value below the cohesive energy that is calculated without them, most of all with light or with heavy elements."}], "calculated": {"learned potentials": [{"method": "MACE-MPA-0 (a learned potential that was trained on PBE), at its own relaxed structure and not DFT's", "program": "UPET 0.3.1; MACE 0.3.16; ASE 3.30", "qualified_as": {"formation energy": "in space group P4_2/mnm"}, "values": {"formation energy": -2.398}, "minus_measured": {"formation energy": 0.351}, "vCPU_hours": 0.4, "longest_run": "The learned potentials MACE-MPA-0, PET-MAD, PET-OMat and PET-OMATPES, relaxation in each (38 atoms): 1.7 min on 4 vCPUs (AMD EPYC)", "time_is_shared_with": ["PET-MAD", "PET-OMATPES", "PET-OMat"]}, {"method": "PET-MAD (a learned potential that was trained on r²SCAN), at its own relaxed structure and not DFT's", "program": "UPET 0.3.1; MACE 0.3.16; ASE 3.30", "values": {"formation energy": -2.738}, "minus_measured": {"formation energy": 0.011}, "vCPU_hours": 0.4, "longest_run": "The learned potentials MACE-MPA-0, PET-MAD, PET-OMat and PET-OMATPES, relaxation in each (38 atoms): 1.7 min on 4 vCPUs (AMD EPYC)", "time_is_shared_with": ["PET-OMATPES", "PET-OMat", "MACE-MPA-0"]}, {"method": "PET-OMat (a learned potential that was trained on PBE), at its own relaxed structure and not DFT's", "program": "UPET 0.3.1; MACE 0.3.16; ASE 3.30", "values": {"formation energy": -2.396}, "minus_measured": {"formation energy": 0.353}, "vCPU_hours": 0.4, "longest_run": "The learned potentials MACE-MPA-0, PET-MAD, PET-OMat and PET-OMATPES, relaxation in each (38 atoms): 1.7 min on 4 vCPUs (AMD EPYC)", "time_is_shared_with": ["PET-MAD", "PET-OMATPES", "MACE-MPA-0"]}, {"method": "PET-OMATPES (a learned potential that was trained on r²SCAN), at its own relaxed structure and not DFT's", "program": "UPET 0.3.1; MACE 0.3.16; ASE 3.30", "values": {"formation energy": -2.726}, "minus_measured": {"formation energy": 0.023}, "vCPU_hours": 0.4, "longest_run": "The learned potentials MACE-MPA-0, PET-MAD, PET-OMat and PET-OMATPES, relaxation in each (38 atoms): 1.7 min on 4 vCPUs (AMD EPYC)", "time_is_shared_with": ["PET-MAD", "PET-OMat", "MACE-MPA-0"]}], "the local density approximation": [{"method": "LDA", "program": "our DFT code", "notes": ["Its PAW files were made for PBE, and in tests two programs' LDA formation energies typically differed by 0.01 eV per atom, and by 0.02 in oxides."], "values": {"formation energy": -2.629}, "minus_measured": {"formation energy": 0.12}, "volume_above_measured_percent": -8.8, "vCPU_hours": 0.033, "longest_run": "Our DFT code, LDA single point with band energies (6 atoms, 60 k-points, bands at 102 k-points): 8 s on 4 vCPUs (Intel Xeon)"}], "GGAs": [{"method": "BLYP", "program": "our DFT code", "values": {"formation energy": -2.552}, "minus_measured": {"formation energy": 0.197}, "volume_above_measured_percent": 7.7, "vCPU_hours": 0.034, "longest_run": "Our DFT code, BLYP single point with band energies (6 atoms, 54 k-points, bands at 93 k-points): 10 s on 4 vCPUs (Intel Xeon)"}, {"method": "PBE", "program": "VASP 6.6.1", "values": {"formation energy": -2.441}, "minus_measured": {"formation energy": 0.308}, "volume_above_measured_percent": 3.5}, {"method": "PBE", "program": "our DFT code", "values": {"formation energy": -2.45}, "minus_measured": {"formation energy": 0.299}, "volume_above_measured_percent": 3.8, "vCPU_hours": 0.04, "longest_run": "Our DFT code, PBE single point with band energies (6 atoms, 54 k-points, bands at 93 k-points): 9 s on 4 vCPUs (Intel Xeon)", "notes_on_the_results": {"notes": ["Its relaxed structure has space group P4_2/mnm, to within 0.1 Å."]}}, {"method": "PBEsol", "program": "our DFT code", "values": {"formation energy": -2.465}, "minus_measured": {"formation energy": 0.284}, "volume_above_measured_percent": -2.6, "vCPU_hours": 0.024, "longest_run": "Our DFT code, PBEsol single point with band energies (6 atoms, 54 k-points, bands at 87 k-points): 5 s on 4 vCPUs (AMD EPYC)"}, {"method": "PBEsol", "program": "VASP 6.6.1", "values": {"formation energy": -2.458}, "minus_measured": {"formation energy": 0.291}, "volume_above_measured_percent": -2.9}, {"method": "revPBE", "program": "our DFT code", "values": {"formation energy": -2.366}, "minus_measured": {"formation energy": 0.383}, "volume_above_measured_percent": 8.6, "vCPU_hours": 0.038, "longest_run": "Our DFT code, revPBE relaxation (6 atoms, 192 k-points, 5 steps): 12 s on 4 vCPUs (Intel Xeon)"}, {"method": "RPBE", "program": "our DFT code", "values": {"formation energy": -2.379}, "minus_measured": {"formation energy": 0.37}, "volume_above_measured_percent": 10.0, "vCPU_hours": 0.037, "longest_run": "Our DFT code, RPBE single point with band energies (6 atoms, 54 k-points, bands at 93 k-points): 11 s on 4 vCPUs (Intel Xeon)"}], "GGAs with dispersion forces": [{"method": "BEEF-vdW", "program": "VASP 6.6.1", "values": {"formation energy": -2.613}, "minus_measured": {"formation energy": 0.136}, "volume_above_measured_percent": 5.2}, {"method": "optB86b-vdW", "program": "VASP 6.6.1", "values": {"formation energy": -2.645}, "minus_measured": {"formation energy": 0.104}, "volume_above_measured_percent": -2.6}, {"method": "optB88-vdW", "program": "VASP 6.6.1", "values": {"formation energy": -2.714}, "minus_measured": {"formation energy": 0.035}, "volume_above_measured_percent": -2.2}, {"method": "PBE+D3", "program": "our DFT code", "values": {"formation energy": -2.57}, "minus_measured": {"formation energy": 0.179}, "volume_above_measured_percent": -2.7, "vCPU_hours": 0.029, "longest_run": "Our DFT code, PBE+D3 single point with band energies (6 atoms, 54 k-points, bands at 87 k-points): 7 s on 4 vCPUs (Intel Xeon)"}, {"method": "rev-vdW-DF2", "program": "VASP 6.6.1", "values": {"formation energy": -2.612}, "minus_measured": {"formation energy": 0.137}, "volume_above_measured_percent": -2.2}, {"method": "revPBE+D3", "program": "our DFT code", "values": {"formation energy": -2.586}, "minus_measured": {"formation energy": 0.163}, "volume_above_measured_percent": -2.9, "vCPU_hours": 0.022, "longest_run": "Our DFT code, revPBE+D3 single point (6 atoms, 54 k-points, spin-polarised): 4 s on 4 vCPUs (Intel Xeon)"}, {"method": "rVV10", "program": "VASP 6.6.1", "values": {"formation energy": -2.641}, "minus_measured": {"formation energy": 0.108}, "volume_above_measured_percent": -2.0}, {"method": "vdW-DF-cx", "program": "VASP 6.6.1", "values": {"formation energy": -2.589}, "minus_measured": {"formation energy": 0.16}, "volume_above_measured_percent": -2.6}, {"method": "vdW-DF2", "program": "VASP 6.6.1", "values": {"formation energy": -2.774}, "minus_measured": {"formation energy": -0.025}, "volume_above_measured_percent": 3.3}, {"method": "vdW-DF3-opt2", "program": "VASP 6.6.1", "values": {"formation energy": -2.635}, "minus_measured": {"formation energy": 0.114}, "volume_above_measured_percent": -3.3}, {"method": "BEEF-vdW, with its ensemble's spread", "program": "VASP 6.6.1", "relaxed_again_from": "r²SCAN+rVV10", "uncertainty_of_the_calculation": {"formation energy": 0.22}, "values": {"formation energy": -2.613}, "minus_measured": {"formation energy": 0.136}}], "meta-GGAs": [{"method": "LAK", "program": "VASP 6.6.1", "values": {"formation energy": -2.827}, "minus_measured": {"formation energy": -0.078}, "volume_above_measured_percent": -1.0}, {"method": "MS2", "program": "VASP 6.6.1", "values": {"formation energy": -2.569}, "minus_measured": {"formation energy": 0.18}, "volume_above_measured_percent": 0.5}, {"method": "revTPSS", "program": "VASP 6.6.1", "notes": ["In our tests this functional took one or more elements, which it isn't run on, to energies that seem too low by over 0.1 eV per atom. A compound could do the same."], "values": {"formation energy": -2.475}, "minus_measured": {"formation energy": 0.274}, "volume_above_measured_percent": 2.2}, {"method": "r²SCAN", "program": "our DFT code", "values": {"formation energy": -2.74, "cohesive energy": 4.3}, "minus_measured": {"formation energy": 0.009, "cohesive energy": 0.1}, "volume_above_measured_percent": 0.0, "vCPU_hours": 0.036, "longest_run": "Our DFT code, r²SCAN single point with band energies (6 atoms, 54 k-points, bands at 87 k-points): 9 s on 4 vCPUs (Intel Xeon)"}, {"method": "r²SCAN", "program": "VASP 6.6.1", "values": {"formation energy": -2.734, "cohesive energy": 4.28}, "minus_measured": {"formation energy": 0.015, "cohesive energy": 0.08}, "volume_above_measured_percent": -0.2}, {"method": "r²SCAN", "program": "ABINIT 10.8.3", "values": {"formation energy": -2.74}, "minus_measured": {"formation energy": 0.009}, "volume_above_measured_percent": 0.8}, {"method": "r²SCAN+D3", "program": "our DFT code", "values": {"formation energy": -2.805}, "minus_measured": {"formation energy": -0.056}, "volume_above_measured_percent": -2.4, "vCPU_hours": 0.029, "longest_run": "Our DFT code, r²SCAN+D3 single point (6 atoms, 54 k-points, spin-polarised): 5 s on 4 vCPUs (Intel Xeon)"}, {"method": "r²SCAN+D4", "program": "our DFT code", "values": {"formation energy": -2.795}, "minus_measured": {"formation energy": -0.046}, "volume_above_measured_percent": -1.7, "vCPU_hours": 0.03, "longest_run": "Our DFT code, r²SCAN+D4 single point (6 atoms, 240 k-points): 8 s on 4 vCPUs (Intel Xeon)"}, {"method": "r²SCAN+rVV10", "program": "our DFT code", "values": {"formation energy": -2.799, "cohesive energy": 4.41}, "minus_measured": {"formation energy": -0.05, "cohesive energy": 0.21}, "volume_above_measured_percent": -2.6, "vCPU_hours": 0.03, "longest_run": "Our DFT code, r²SCAN+rVV10 single point (6 atoms, 240 k-points): 7 s on 4 vCPUs (Intel Xeon)"}, {"method": "r²SCAN-L", "program": "VASP 6.6.1", "notes": ["In our tests this functional took one or more elements, which it isn't run on, to energies that seem too low by over 0.1 eV per atom. A compound could do the same."], "values": {"formation energy": -2.649}, "minus_measured": {"formation energy": 0.1}, "volume_above_measured_percent": -2.0}, {"method": "SCAN", "program": "VASP 6.6.1", "values": {"formation energy": -2.751}, "minus_measured": {"formation energy": -0.002}, "volume_above_measured_percent": -1.0}], "hybrid functionals": [{"method": "B3LYP", "program": "our DFT code", "values": {"formation energy": -2.695}, "minus_measured": {"formation energy": 0.054}, "volume_above_measured_percent": 5.6, "vCPU_hours": 0.19, "longest_run": "Our DFT code, B3LYP relaxation (6 atoms, 16 k-points, 8 steps): 25 s on 16 vCPUs (AMD EPYC)"}, {"method": "HSE06", "program": "our DFT code", "values": {"formation energy": -2.577}, "minus_measured": {"formation energy": 0.172}, "volume_above_measured_percent": 2.8, "vCPU_hours": 0.16, "longest_run": "Our DFT code, HSE06 relaxation (6 atoms, 16 k-points, 10 steps): 18 s on 16 vCPUs (Intel Xeon)", "notes_on_the_results": {"notes": ["Its relaxed structure has space group P4_2/mnm, to within 0.1 Å."]}}, {"method": "HSE06", "program": "VASP 6.6.1", "values": {"formation energy": -2.566}, "minus_measured": {"formation energy": 0.183}, "volume_above_measured_percent": 2.3}, {"method": "HSE06+D3", "program": "our DFT code", "values": {"formation energy": -2.716}, "minus_measured": {"formation energy": 0.033}, "volume_above_measured_percent": -4.1, "vCPU_hours": 0.13, "longest_run": "Our DFT code, HSE06 single point with band energies (6 atoms, 45 k-points, bands at 4 k-points): 13 s on 16 vCPUs (Intel Xeon)"}, {"method": "HSEsol", "program": "our DFT code", "values": {"formation energy": -2.603}, "minus_measured": {"formation energy": 0.146}, "volume_above_measured_percent": -2.2, "vCPU_hours": 0.23, "longest_run": "Our DFT code, HSEsol relaxation (6 atoms, 16 k-points, 4 steps): 22 s on 16 vCPUs (Intel Xeon)"}, {"method": "PBE0", "program": "our DFT code", "values": {"formation energy": -2.59}, "minus_measured": {"formation energy": 0.159}, "volume_above_measured_percent": 2.4, "vCPU_hours": 0.15, "longest_run": "Our DFT code, PBE0 relaxation (6 atoms, 16 k-points, 8 steps): 17 s on 16 vCPUs (AMD EPYC)"}, {"method": "r²SCAN0", "program": "our DFT code", "values": {"formation energy": -2.787}, "minus_measured": {"formation energy": -0.038}, "volume_above_measured_percent": 0.0, "vCPU_hours": 0.16, "longest_run": "Our DFT code, r²SCAN0 single point with band energies (6 atoms, 45 k-points, bands at 3 k-points): 19 s on 16 vCPUs (Intel Xeon)"}, {"method": "r²SCANh", "program": "our DFT code", "values": {"formation energy": -2.76}, "minus_measured": {"formation energy": -0.011}, "volume_above_measured_percent": 0.0, "vCPU_hours": 0.1, "longest_run": "Our DFT code, r²SCANh single point with band energies (6 atoms, 45 k-points, bands at 3 k-points): 8 s on 16 vCPUs (Intel Xeon)"}], "the RPA": [{"method": "RPA", "program": "VASP 6.6.1", "structure_from": "r²SCAN+rVV10", "uncertainty_of_the_calculation": {"formation energy": 0.03, "cohesive energy": 0.05}, "notes": ["The RPA's orbitals, r²SCAN's and not PBEsol's, were chosen here partly because they matched measured energies and volumes slightly better, in tests that may have included this crystal."], "values": {"formation energy": -2.73, "cohesive energy": 4.02}, "minus_measured": {"formation energy": 0.02, "cohesive energy": -0.18}}], "quantum Monte Carlo and coupled clusters": [{"method": "AFQMC", "program": "Our DFT code; VASP 6.6.1", "structure_from": "r²SCAN+rVV10", "uncertainty_of_the_calculation": {"cohesive energy": 0.09}, "notes": ["Our DFT code calculated the energy by auxiliary-field quantum Monte Carlo (AFQMC) for the structure that r²SCAN+rVV10 relaxed, in a supercell of 12 atoms at one k-point, with a basis made from PBEsol's orbitals. VASP carried it to the infinite crystal by the random-phase approximation (RPA) on Hartree–Fock orbitals."], "values": {"cohesive energy": 4.28}, "minus_measured": {"cohesive energy": 0.08}}, {"method": "diffusion Monte Carlo", "program": "QMCPACK 4.4.0; Quantum ESPRESSO 7.5", "structure_from": "r²SCAN+rVV10", "uncertainty_of_the_calculation": {"cohesive energy": 0.09}, "values": {"cohesive energy": 4.26}, "minus_measured": {"cohesive energy": 0.06}}]}, "without_a_value": [{"methods": ["AM05 in VASP"], "why": "It ran, and gave no value of this that we count. Its report says: Elemental Cl couldn't be calculated in AM05, so there is no formation energy."}, {"methods": ["OFR2 in VASP"], "why": "Our set-up doesn't run it."}], "notes_on_the_results": {"notes_on_several_methods": [{"methods": ["BLYP", "revPBE", "RPBE", "B3LYP"], "note": "Its relaxed structure has space group P4_2/mnm."}]}}